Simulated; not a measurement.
{"formula": "Rh", "space_group": "Fm-3m", "property": "sound and Debye temperature", "units": {"Debye temperature": "K"}, "notes": ["The starting structure is a measured one from the Crystallography Open Database, with 1 atom in the primitive cell.", "A method without structure_from relaxed the crystal itself. Its time sums all of its runs on this crystal, with any search of magnetic orders. A method with structure_from starts from that ground state, whose runs its time leaves out, and so does one with relaxed_again_from, which then relaxes the crystal by its own method. Runs on elements and free atoms, which many crystals share, are mostly left out too. Machines differ, so like runs' times can differ severalfold. K-points are counted before symmetry."], "notes_on_several_methods": [{"methods": ["B3LYP, from the polycrystal's moduli", "PBE0, from the polycrystal's moduli", "r²SCAN0, from the polycrystal's moduli", "r²SCANh, from the polycrystal's moduli"], "note": "With unscreened exchange a metal's shear constants may be further off."}], "caution": "Some of these results are doubtful; see the notes after them.", "measured": [{"quantity": "Debye temperature", "value": 478, "conditions": "from the low-temperature heat capacity, on a sample of 99.98% purity", "source": "quoted by Furukawa et al., Journal of Physical and Chemical Reference Data, 1974"}], "calculated": {"the local density approximation": [{"method": "LDA, from the elastic constants", "program": "our DFT code", "structure_from": "LDA", "calculation": "Christoffel's equation for sound", "values": {"Debye temperature": 522}, "minus_measured": {"Debye temperature": 44}, "vCPU_hours": 0.018, "longest_run": "Our DFT code, LDA relaxation in a fixed cell for the elastic constants (1 atom, 31×31×31 k-mesh, 1 step): 9 s on 4 vCPUs (AMD EPYC)"}], "GGAs": [{"method": "AM05, from the elastic constants", "program": "VASP 6.6.1", "structure_from": "AM05", "calculation": "Christoffel's equation for sound", "values": {"Debye temperature": 517}, "minus_measured": {"Debye temperature": 39}}, {"method": "BLYP, from the elastic constants", "program": "our DFT code", "structure_from": "BLYP", "calculation": "Christoffel's equation for sound", "values": {"Debye temperature": 436}, "minus_measured": {"Debye temperature": -42}, "vCPU_hours": 0.018, "longest_run": "Our DFT code, BLYP relaxation in a fixed cell for the elastic constants (1 atom, 30×30×30 k-mesh, 1 step): 8 s on 4 vCPUs (AMD EPYC)"}, {"method": "PBE, from the elastic constants", "program": "our DFT code", "structure_from": "PBE", "calculation": "Christoffel's equation for sound", "values": {"Debye temperature": 483}, "minus_measured": {"Debye temperature": 5}, "vCPU_hours": 0.023, "longest_run": "Our DFT code, PBE relaxation in a fixed cell for the elastic constants (1 atom, 30×30×30 k-mesh, 1 step): 13 s on 4 vCPUs (Intel Xeon)"}, {"method": "PBEsol, from the elastic constants", "program": "our DFT code", "structure_from": "PBEsol", "calculation": "Christoffel's equation for sound", "values": {"Debye temperature": 512}, "minus_measured": {"Debye temperature": 34}, "vCPU_hours": 0.018, "longest_run": "Our DFT code, PBEsol relaxation in a fixed cell for the elastic constants (1 atom, 30×30×30 k-mesh, 1 step): 9 s on 4 vCPUs (AMD EPYC)"}, {"method": "revPBE, from the elastic constants", "program": "our DFT code", "structure_from": "revPBE", "calculation": "Christoffel's equation for sound", "values": {"Debye temperature": 474}, "minus_measured": {"Debye temperature": -4}, "vCPU_hours": 0.024, "longest_run": "Our DFT code, revPBE relaxation in a fixed cell for the elastic constants (1 atom, 30×30×30 k-mesh, 1 step): 14 s on 4 vCPUs (Intel Xeon)"}, {"method": "RPBE, from the elastic constants", "program": "our DFT code", "structure_from": "RPBE", "calculation": "Christoffel's equation for sound", "values": {"Debye temperature": 470}, "minus_measured": {"Debye temperature": -8}, "vCPU_hours": 0.018, "longest_run": "Our DFT code, RPBE relaxation in a fixed cell for the elastic constants (1 atom, 30×30×30 k-mesh, 1 step): 8 s on 4 vCPUs (AMD EPYC)"}], "GGAs with dispersion forces": [{"method": "BEEF-vdW, from the elastic constants", "program": "VASP 6.6.1", "structure_from": "BEEF-vdW", "calculation": "Christoffel's equation for sound", "values": {"Debye temperature": 465}, "minus_measured": {"Debye temperature": -13}}, {"method": "optB86b-vdW, from the elastic constants", "program": "VASP 6.6.1", "structure_from": "optB86b-vdW", "calculation": "Christoffel's equation for sound", "values": {"Debye temperature": 496}, "minus_measured": {"Debye temperature": 18}}, {"method": "optB88-vdW, from the elastic constants", "program": "VASP 6.6.1", "structure_from": "optB88-vdW", "calculation": "Christoffel's equation for sound", "values": {"Debye temperature": 476}, "minus_measured": {"Debye temperature": -2}}, {"method": "PBE+D3, from the elastic constants", "program": "our DFT code", "structure_from": "PBE+D3", "calculation": "Christoffel's equation for sound", "values": {"Debye temperature": 505}, "minus_measured": {"Debye temperature": 27}, "vCPU_hours": 0.023, "longest_run": "Our DFT code, PBE+D3 relaxation in a fixed cell for the elastic constants (1 atom, 30×30×30 k-mesh, 1 step): 14 s on 4 vCPUs (Intel Xeon)"}, {"method": "rev-vdW-DF2, from the elastic constants", "program": "VASP 6.6.1", "structure_from": "rev-vdW-DF2", "calculation": "Christoffel's equation for sound", "values": {"Debye temperature": 494}, "minus_measured": {"Debye temperature": 16}}, {"method": "revPBE+D3, from the elastic constants", "program": "our DFT code", "structure_from": "revPBE+D3", "calculation": "Christoffel's equation for sound", "values": {"Debye temperature": 517}, "minus_measured": {"Debye temperature": 39}, "vCPU_hours": 0.018, "longest_run": "Our DFT code, revPBE+D3 relaxation in a fixed cell for the elastic constants (1 atom, 30×30×30 k-mesh, 1 step): 8 s on 4 vCPUs (AMD EPYC)"}, {"method": "rVV10, from the elastic constants", "program": "VASP 6.6.1", "structure_from": "rVV10", "calculation": "Christoffel's equation for sound", "values": {"Debye temperature": 469}, "minus_measured": {"Debye temperature": -9}}, {"method": "vdW-DF-cx, from the elastic constants", "program": "VASP 6.6.1", "structure_from": "vdW-DF-cx", "calculation": "Christoffel's equation for sound", "values": {"Debye temperature": 507}, "minus_measured": {"Debye temperature": 29}}, {"method": "vdW-DF2, from the elastic constants", "program": "VASP 6.6.1", "structure_from": "vdW-DF2", "calculation": "Christoffel's equation for sound", "values": {"Debye temperature": 415}, "minus_measured": {"Debye temperature": -63}}, {"method": "vdW-DF3-opt2, from the elastic constants", "program": "VASP 6.6.1", "structure_from": "vdW-DF3-opt2", "calculation": "Christoffel's equation for sound", "values": {"Debye temperature": 496}, "minus_measured": {"Debye temperature": 18}}], "meta-GGAs": [{"method": "LAK, from the elastic constants", "program": "VASP 6.6.1", "structure_from": "LAK", "calculation": "Christoffel's equation for sound", "values": {"Debye temperature": 450}, "minus_measured": {"Debye temperature": -28}}, {"method": "MS2, from the elastic constants", "program": "VASP 6.6.1", "structure_from": "MS2", "calculation": "Christoffel's equation for sound", "values": {"Debye temperature": 514}, "minus_measured": {"Debye temperature": 36}}, {"method": "OFR2, from the elastic constants", "program": "VASP 6.6.1", "structure_from": "OFR2", "calculation": "Christoffel's equation for sound", "values": {"Debye temperature": 504}, "minus_measured": {"Debye temperature": 26}}, {"method": "revTPSS, from the elastic constants", "program": "VASP 6.6.1", "structure_from": "revTPSS", "calculation": "Christoffel's equation for sound", "values": {"Debye temperature": 516}, "minus_measured": {"Debye temperature": 38}}, {"method": "r²SCAN+D3, from the elastic constants", "program": "our DFT code", "structure_from": "r²SCAN+D3", "calculation": "Christoffel's equation for sound", "values": {"Debye temperature": 507}, "minus_measured": {"Debye temperature": 29}, "vCPU_hours": 0.13, "longest_run": "Our DFT code, r²SCAN+D3 relaxation in a fixed cell for the elastic constants (1 atom, 30×30×30 k-mesh, 1 step): 19 s on 16 vCPUs (AMD EPYC)"}, {"method": "r²SCAN+D4, from the elastic constants", "program": "our DFT code", "structure_from": "r²SCAN+D4", "calculation": "Christoffel's equation for sound", "values": {"Debye temperature": 504}, "minus_measured": {"Debye temperature": 26}, "vCPU_hours": 0.07, "longest_run": "Our DFT code, r²SCAN+D4 relaxation in a fixed cell for the elastic constants (1 atom, 30×30×30 k-mesh, 1 step): 10 s on 4 vCPUs (Intel Xeon)"}, {"method": "r²SCAN+rVV10, from the elastic constants", "program": "our DFT code", "structure_from": "r²SCAN+rVV10", "calculation": "Christoffel's equation for sound", "values": {"Debye temperature": 506}, "minus_measured": {"Debye temperature": 28}, "vCPU_hours": 0.093, "longest_run": "Our DFT code, r²SCAN+rVV10 relaxation in a fixed cell for the elastic constants (1 atom, 30×30×30 k-mesh, 1 step): 13 s on 16 vCPUs (AMD EPYC)"}, {"method": "r²SCAN, from the elastic constants", "program": "our DFT code", "structure_from": "r²SCAN", "calculation": "Christoffel's equation for sound", "values": {"Debye temperature": 497}, "minus_measured": {"Debye temperature": 19}, "vCPU_hours": 0.08, "longest_run": "Our DFT code, r²SCAN relaxation in a fixed cell for the elastic constants (1 atom, 30×30×30 k-mesh, 1 step): 10 s on 16 vCPUs (Intel Xeon)"}, {"method": "r²SCAN, from the elastic constants", "program": "VASP 6.6.1", "structure_from": "r²SCAN", "calculation": "Christoffel's equation for sound", "values": {"Debye temperature": 496}, "minus_measured": {"Debye temperature": 18}}, {"method": "SCAN, from the elastic constants", "program": "VASP 6.6.1", "structure_from": "SCAN", "calculation": "Christoffel's equation for sound", "values": {"Debye temperature": 509}, "minus_measured": {"Debye temperature": 31}}], "hybrid functionals": [{"method": "B3LYP, from the polycrystal's moduli", "program": "our DFT code", "structure_from": "B3LYP", "calculation": "small strains in a hybrid", "notes": ["Our DFT code strained the relaxed crystal in B3LYP. Its stresses are corrected for a coarse k-mesh by runs of r²SCAN."], "caution": "Some of these results are doubtful; see the notes after them.", "values": {"Debye temperature": 465}, "minus_measured": {"Debye temperature": -13}, "vCPU_hours": 0.92, "longest_run": "Our DFT code, B3LYP single point for the elastic constants (1 atom, 16×16×16 k-mesh): 66 s on 16 vCPUs (AMD EPYC)", "notes_on_the_results": {"notes": ["With 4,096 k-points on the coarse mesh in place of 2,744, the bulk and shear moduli are 249 and 140 GPa, and single strains' stiffnesses move by up to 2%."]}}, {"method": "HSE06+D3, from the polycrystal's moduli", "program": "our DFT code", "structure_from": "HSE06+D3", "calculation": "small strains in HSE06", "notes": ["Our DFT code strained the relaxed crystal in HSE06+D3. Its stresses are corrected for a coarse k-mesh by runs of r²SCAN+rVV10."], "caution": "Some of these results are doubtful; see the notes after them.", "values": {"Debye temperature": 544}, "minus_measured": {"Debye temperature": 66}, "vCPU_hours": 1.2, "longest_run": "Our DFT code, HSE06+D3 single point for the elastic constants (1 atom, 17×17×17 k-mesh): 79 s on 16 vCPUs (AMD EPYC)", "notes_on_the_results": {"notes": ["With 4,913 k-points on the coarse mesh in place of 3,375, the bulk and shear moduli are 330 and 196 GPa, and single strains' stiffnesses move by up to 1%."]}}, {"method": "HSE06, from the polycrystal's moduli", "program": "our DFT code", "structure_from": "HSE06", "calculation": "small strains in HSE06", "notes": ["Our DFT code strained the relaxed crystal in HSE06. Its stresses are corrected for a coarse k-mesh by runs of r²SCAN."], "caution": "Some of these results are doubtful; see the notes after them.", "values": {"Debye temperature": 515}, "minus_measured": {"Debye temperature": 37}, "vCPU_hours": 1.5, "longest_run": "Our DFT code, HSE06 single point for the elastic constants (1 atom, 17×17×17 k-mesh): 2.2 min on 16 vCPUs (Intel Xeon)", "notes_on_the_results": {"notes": ["With 4,913 k-points on the coarse mesh in place of 3,375, the bulk and shear moduli are 295 and 174 GPa, and single strains' stiffnesses move by up to 1%."]}}, {"method": "HSEsol, from the polycrystal's moduli", "program": "our DFT code", "structure_from": "HSEsol", "calculation": "small strains in a hybrid", "notes": ["Our DFT code strained the relaxed crystal in HSEsol. Its stresses are corrected for a coarse k-mesh by runs of r²SCAN."], "caution": "Some of these results are doubtful; see the notes after them.", "values": {"Debye temperature": 534}, "minus_measured": {"Debye temperature": 56}, "vCPU_hours": 1.2, "longest_run": "Our DFT code, HSEsol single point for the elastic constants (1 atom, 17×17×17 k-mesh): 72 s on 16 vCPUs (AMD EPYC)", "notes_on_the_results": {"notes": ["With 4,913 k-points on the coarse mesh in place of 3,375, the bulk and shear moduli are 322 and 188 GPa, and single strains' stiffnesses move by up to 1%."]}}, {"method": "PBE0, from the polycrystal's moduli", "program": "our DFT code", "structure_from": "PBE0", "calculation": "small strains in a hybrid", "notes": ["Our DFT code strained the relaxed crystal in PBE0. Its stresses are corrected for a coarse k-mesh by runs of r²SCAN."], "caution": "Some of these results are doubtful; see the notes after them.", "values": {"Debye temperature": 524}, "minus_measured": {"Debye temperature": 46}, "vCPU_hours": 1.6, "longest_run": "Our DFT code, PBE0 single point for the elastic constants (1 atom, 17×17×17 k-mesh): 2.0 min on 16 vCPUs (Intel Xeon)", "notes_on_the_results": {"notes": ["With 4,913 k-points on the coarse mesh in place of 3,375, the bulk and shear moduli are 295 and 176 GPa, and single strains' stiffnesses move by up to 5%."]}}, {"method": "r²SCAN0, from the polycrystal's moduli", "program": "our DFT code", "structure_from": "r²SCAN0", "calculation": "small strains in a hybrid", "notes": ["Our DFT code strained the relaxed crystal in r²SCAN0. Its stresses are corrected for a coarse k-mesh by runs of r²SCAN."], "caution": "Some of these results are doubtful; see the notes after them.", "values": {"Debye temperature": 533}, "minus_measured": {"Debye temperature": 55}, "vCPU_hours": 2.0, "longest_run": "Our DFT code, r²SCAN0 relaxation in a fixed cell for the elastic constants (1 atom, 15×15×15 k-mesh, 1 step): 2.6 min on 16 vCPUs (AMD EPYC)", "notes_on_the_results": {"notes": ["With 4,913 k-points on the coarse mesh in place of 3,375, the bulk and shear moduli are 311 and 181 GPa, and single strains' stiffnesses move by up to 6%."]}}, {"method": "r²SCANh, from the polycrystal's moduli", "program": "our DFT code", "structure_from": "r²SCANh", "calculation": "small strains in a hybrid", "notes": ["Our DFT code strained the relaxed crystal in r²SCANh. Its stresses are corrected for a coarse k-mesh by runs of r²SCAN."], "caution": "Some of these results are doubtful; see the notes after them.", "values": {"Debye temperature": 515}, "minus_measured": {"Debye temperature": 37}, "vCPU_hours": 2.4, "longest_run": "Our DFT code, r²SCANh relaxation in a fixed cell for the elastic constants (1 atom, 15×15×15 k-mesh, 1 step): 4.2 min on 16 vCPUs (AMD EPYC)", "notes_on_the_results": {"notes": ["With 4,913 k-points on the coarse mesh in place of 3,375, the bulk and shear moduli are 296 and 174 GPa, and single strains' stiffnesses move by up to 1%."]}}]}, "notes_on_the_results": {"notes_on_several_methods": [{"methods": ["B3LYP, from the polycrystal's moduli", "HSE06+D3, from the polycrystal's moduli", "HSE06, from the polycrystal's moduli", "HSEsol, from the polycrystal's moduli", "PBE0, from the polycrystal's moduli", "r²SCAN0, from the polycrystal's moduli", "r²SCANh, from the polycrystal's moduli"], "note": "r²SCAN has next to no gap there, so that correction is rough."}]}}